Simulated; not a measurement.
{"formula": "CaTa2O6", "space_group": "Pnma", "property": "cell", "units": {"volume": "Å³ per atom", "a": "Å", "b": "Å", "c": "Å"}, "notes": ["The measured volume is a single paper's, mostly at room temperature, and other papers' can differ from it by 1 or 2%.", "A calculated cell leaves out zero-point and thermal expansion, unless its method names them.", "The starting structure is a measured one from the Crystallography Open Database, with 36 atoms in the primitive cell.", "A method without structure_from relaxed the crystal itself. Its time sums all of its runs on this crystal, with any search of magnetic orders. A method with structure_from starts from that ground state, whose runs its time leaves out, and so does one with relaxed_again_from, which then relaxes the crystal by its own method. Runs on elements and free atoms, which many crystals share, are mostly left out too. Machines differ, so like runs' times can differ severalfold. K-points are counted before symmetry."], "measured": [{"quantity": "volume", "value": 12.41, "conditions": "at an unlisted temperature", "source": "Acta Chemica Scandinavica, 1963; COD 9012587"}, {"quantity": "a", "value": 11.068, "conditions": "at an unlisted temperature", "source": "Acta Chemica Scandinavica, 1963; COD 9012587"}, {"quantity": "b", "value": 7.505, "conditions": "at an unlisted temperature", "source": "Acta Chemica Scandinavica, 1963; COD 9012587"}, {"quantity": "c", "value": 5.378, "conditions": "at an unlisted temperature", "source": "Acta Chemica Scandinavica, 1963; COD 9012587"}], "calculated": {"the local density approximation": [{"method": "LDA", "program": "dft", "values": {"volume": 11.92, "a": 10.984, "b": 7.425, "c": 5.262}, "minus_measured": {"volume": -0.49, "a": -0.084, "b": -0.08, "c": -0.116}, "volume_above_measured_percent": -3.9, "vCPU_hours": 0.34, "longest_run": "LDA single point (36 atoms, 45 k-points, spin-polarised): 56 s on 4 vCPUs (Intel Xeon)"}], "GGAs": [{"method": "BLYP", "program": "dft", "values": {"volume": 13.12, "a": 11.331, "b": 7.624, "c": 5.468}, "minus_measured": {"volume": 0.71, "a": 0.263, "b": 0.119, "c": 0.09}, "volume_above_measured_percent": 5.7, "vCPU_hours": 0.4, "longest_run": "BLYP single point with band energies (36 atoms, 24 k-points, bands at 57 k-points): 36 s on 16 vCPUs (Intel Xeon)"}, {"method": "PBE", "program": "dft", "values": {"volume": 12.75, "a": 11.201, "b": 7.568, "c": 5.414}, "minus_measured": {"volume": 0.34, "a": 0.133, "b": 0.063, "c": 0.036}, "volume_above_measured_percent": 2.7, "vCPU_hours": 0.35, "longest_run": "PBE single point (36 atoms, 24 k-points, spin-polarised): 52 s on 4 vCPUs (Intel Xeon)"}, {"method": "PBEsol", "program": "dft", "values": {"volume": 12.3, "a": 11.074, "b": 7.492, "c": 5.336}, "minus_measured": {"volume": -0.11, "a": 0.006, "b": -0.013, "c": -0.042}, "volume_above_measured_percent": -0.9, "vCPU_hours": 0.36, "longest_run": "PBEsol single point with band energies (36 atoms, 24 k-points, bands at 57 k-points): 36 s on 16 vCPUs (Intel Xeon)"}, {"method": "revPBE", "program": "dft", "values": {"volume": 13.04, "a": 11.275, "b": 7.615, "c": 5.468}, "minus_measured": {"volume": 0.63, "a": 0.207, "b": 0.11, "c": 0.09}, "volume_above_measured_percent": 5.1, "vCPU_hours": 0.33, "longest_run": "revPBE relaxation (36 atoms, 24 k-points, 9 steps): 39 s on 16 vCPUs (Intel Xeon)"}, {"method": "RPBE", "program": "dft", "values": {"volume": 13.14, "a": 11.304, "b": 7.631, "c": 5.485}, "minus_measured": {"volume": 0.73, "a": 0.236, "b": 0.126, "c": 0.107}, "volume_above_measured_percent": 5.9, "vCPU_hours": 0.48, "longest_run": "RPBE relaxation (36 atoms, 24 k-points, 9 steps): 61 s on 16 vCPUs (Intel Xeon)"}], "GGAs with dispersion forces": [{"method": "PBE+D3", "program": "dft", "values": {"volume": 12.47, "a": 11.124, "b": 7.523, "c": 5.364}, "minus_measured": {"volume": 0.06, "a": 0.056, "b": 0.018, "c": -0.014}, "volume_above_measured_percent": 0.5, "vCPU_hours": 0.28, "longest_run": "PBE+D3 single point (36 atoms, 24 k-points, spin-polarised): 55 s on 4 vCPUs (Intel Xeon)"}, {"method": "revPBE+D3", "program": "dft", "values": {"volume": 12.48, "a": 11.117, "b": 7.527, "c": 5.37}, "minus_measured": {"volume": 0.07, "a": 0.049, "b": 0.022, "c": -0.008}, "volume_above_measured_percent": 0.6, "vCPU_hours": 0.37, "longest_run": "revPBE+D3 single point (36 atoms, 24 k-points, spin-polarised): 51 s on 4 vCPUs (Intel Xeon)"}], "meta-GGAs": [{"method": "r²SCAN", "program": "dft", "values": {"volume": 12.4, "a": 11.093, "b": 7.505, "c": 5.363}, "minus_measured": {"volume": -0.01, "a": 0.025, "b": 0.0, "c": -0.015}, "volume_above_measured_percent": -0.1, "vCPU_hours": 0.52, "longest_run": "r²SCAN relaxation (36 atoms, 24 k-points, 5 steps): 1.9 min on 4 vCPUs (Intel Xeon Platinum 8488C)"}, {"method": "r²SCAN+D3", "program": "dft", "values": {"volume": 12.28, "a": 11.063, "b": 7.485, "c": 5.34}, "minus_measured": {"volume": -0.13, "a": -0.005, "b": -0.02, "c": -0.038}, "volume_above_measured_percent": -1.0, "vCPU_hours": 0.47, "longest_run": "r²SCAN+D3 single point (36 atoms, 24 k-points, spin-polarised): 48 s on 4 vCPUs (AMD EPYC)"}, {"method": "r²SCAN+D4", "program": "dft", "values": {"volume": 12.32, "a": 11.073, "b": 7.491, "c": 5.347}, "minus_measured": {"volume": -0.09, "a": 0.005, "b": -0.014, "c": -0.031}, "volume_above_measured_percent": -0.7, "vCPU_hours": 0.54, "longest_run": "r²SCAN+D4 single point (36 atoms, 24 k-points, spin-polarised): 49 s on 4 vCPUs (AMD EPYC)"}, {"method": "r²SCAN+rVV10", "program": "dft", "values": {"volume": 12.27, "a": 11.059, "b": 7.484, "c": 5.338}, "minus_measured": {"volume": -0.14, "a": -0.009, "b": -0.021, "c": -0.04}, "volume_above_measured_percent": -1.1, "vCPU_hours": 0.49, "longest_run": "r²SCAN+rVV10 relaxation (36 atoms, 24 k-points, 7 steps): 82 s on 4 vCPUs (AMD EPYC 9R05)"}], "hybrid functionals": [{"method": "B3LYP", "program": "dft", "values": {"volume": 12.77, "a": 11.213, "b": 7.559, "c": 5.423}, "minus_measured": {"volume": 0.36, "a": 0.145, "b": 0.054, "c": 0.045}, "volume_above_measured_percent": 2.9, "vCPU_hours": 3.8, "longest_run": "B3LYP relaxation (36 atoms, 8 k-points, 8 steps): 7.2 min on 16 vCPUs (Intel Xeon)"}, {"method": "HSE06", "program": "dft", "values": {"volume": 12.45, "a": 11.098, "b": 7.507, "c": 5.379}, "minus_measured": {"volume": 0.04, "a": 0.03, "b": 0.002, "c": 0.001}, "volume_above_measured_percent": 0.3, "vCPU_hours": 2.6, "longest_run": "HSE06 relaxation (36 atoms, 8 k-points, 6 steps): 3.8 min on 16 vCPUs (AMD EPYC)"}, {"method": "HSE06+D3", "program": "dft", "values": {"volume": 12.12, "a": 11.008, "b": 7.453, "c": 5.317}, "minus_measured": {"volume": -0.29, "a": -0.06, "b": -0.052, "c": -0.061}, "volume_above_measured_percent": -2.3, "vCPU_hours": 3.4, "longest_run": "HSE06+D3 relaxation (36 atoms, 8 k-points, 8 steps): 7.2 min on 16 vCPUs (Intel Xeon)"}, {"method": "HSEsol", "program": "dft", "values": {"volume": 12.14, "a": 11.014, "b": 7.455, "c": 5.324}, "minus_measured": {"volume": -0.27, "a": -0.054, "b": -0.05, "c": -0.054}, "volume_above_measured_percent": -2.1, "vCPU_hours": 3.3, "longest_run": "HSEsol relaxation (36 atoms, 8 k-points, 9 steps): 7.7 min on 16 vCPUs (Intel Xeon)"}, {"method": "PBE0", "program": "dft", "values": {"volume": 12.44, "a": 11.097, "b": 7.506, "c": 5.377}, "minus_measured": {"volume": 0.03, "a": 0.029, "b": 0.001, "c": -0.001}, "volume_above_measured_percent": 0.3, "vCPU_hours": 2.2, "longest_run": "PBE0 relaxation (36 atoms, 8 k-points, 6 steps): 4.0 min on 16 vCPUs (AMD EPYC)"}, {"method": "r²SCAN0", "program": "dft", "values": {"volume": 12.25, "a": 11.039, "b": 7.471, "c": 5.348}, "minus_measured": {"volume": -0.16, "a": -0.029, "b": -0.034, "c": -0.03}, "volume_above_measured_percent": -1.3, "vCPU_hours": 3.1, "longest_run": "r²SCAN0 relaxation (36 atoms, 8 k-points, 8 steps): 7.7 min on 16 vCPUs (Intel Xeon)"}, {"method": "r²SCANh", "program": "dft", "values": {"volume": 12.34, "a": 11.071, "b": 7.491, "c": 5.356}, "minus_measured": {"volume": -0.07, "a": 0.003, "b": -0.014, "c": -0.022}, "volume_above_measured_percent": -0.6, "vCPU_hours": 1.7, "longest_run": "r²SCANh single point with band energies (36 atoms, 18 k-points, bands at 1 k-point): 2.6 min on 16 vCPUs (Intel Xeon)"}]}}